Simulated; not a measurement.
{"formula": "BaY2ZnO5", "space_group": "Pnma", "property": "cell", "units": {"volume": "Å³ per atom", "a": "Å", "b": "Å", "c": "Å"}, "notes": ["The measured volume is a single paper's, mostly at room temperature, and other papers' can differ from it by 1 or 2%.", "A calculated cell leaves out zero-point and thermal expansion, unless its method names them.", "The starting structure is a measured one from the Crystallography Open Database, with 36 atoms in the primitive cell.", "A method without structure_from relaxed the crystal itself. Its time sums all of its runs on this crystal, with any search of magnetic orders. A method with structure_from starts from that ground state, whose runs its time leaves out, and so does one with relaxed_again_from, which then relaxes the crystal by its own method. Runs on elements and free atoms, which many crystals share, are mostly left out too. Machines differ, so like runs' times can differ severalfold. K-points are counted before symmetry."], "measured": [{"quantity": "volume", "value": 13.81, "conditions": "at an unlisted temperature", "source": "Michel and Raveau, Journal of Solid State Chemistry, 1983; COD 1001250"}, {"quantity": "a", "value": 12.324, "conditions": "at an unlisted temperature", "source": "Michel and Raveau, Journal of Solid State Chemistry, 1983; COD 1001250"}, {"quantity": "b", "value": 5.706, "conditions": "at an unlisted temperature", "source": "Michel and Raveau, Journal of Solid State Chemistry, 1983; COD 1001250"}, {"quantity": "c", "value": 7.068, "conditions": "at an unlisted temperature", "source": "Michel and Raveau, Journal of Solid State Chemistry, 1983; COD 1001250"}], "calculated": {"the local density approximation": [{"method": "LDA", "program": "dft", "values": {"volume": 13.14, "a": 12.126, "b": 5.616, "c": 6.949}, "minus_measured": {"volume": -0.67, "a": -0.198, "b": -0.09, "c": -0.119}, "volume_above_measured_percent": -4.8, "vCPU_hours": 0.25, "longest_run": "LDA single point (36 atoms, 24 k-points, spin-polarised): 28 s on 4 vCPUs (AMD EPYC)"}], "GGAs": [{"method": "BLYP", "program": "dft", "values": {"volume": 14.66, "a": 12.548, "b": 5.81, "c": 7.237}, "minus_measured": {"volume": 0.85, "a": 0.224, "b": 0.104, "c": 0.169}, "volume_above_measured_percent": 6.2, "vCPU_hours": 0.49, "longest_run": "BLYP single point (36 atoms, 24 k-points, spin-polarised): 33 s on 4 vCPUs (AMD EPYC)"}, {"method": "PBE", "program": "dft", "values": {"volume": 14.14, "a": 12.407, "b": 5.745, "c": 7.139}, "minus_measured": {"volume": 0.33, "a": 0.083, "b": 0.039, "c": 0.071}, "volume_above_measured_percent": 2.4, "vCPU_hours": 0.33, "longest_run": "PBE single point (36 atoms, 24 k-points, spin-polarised): 28 s on 4 vCPUs (AMD EPYC)"}, {"method": "PBEsol", "program": "dft", "values": {"volume": 13.55, "a": 12.245, "b": 5.67, "c": 7.028}, "minus_measured": {"volume": -0.26, "a": -0.079, "b": -0.036, "c": -0.04}, "volume_above_measured_percent": -1.8, "vCPU_hours": 0.33, "longest_run": "PBEsol single point (36 atoms, 24 k-points, spin-polarised): 33 s on 4 vCPUs (AMD EPYC)"}, {"method": "revPBE", "program": "dft", "values": {"volume": 14.45, "a": 12.492, "b": 5.785, "c": 7.2}, "minus_measured": {"volume": 0.64, "a": 0.168, "b": 0.079, "c": 0.132}, "volume_above_measured_percent": 4.7, "vCPU_hours": 0.29, "longest_run": "revPBE single point (36 atoms, 24 k-points, spin-polarised): 30 s on 4 vCPUs (AMD EPYC)"}, {"method": "RPBE", "program": "dft", "values": {"volume": 14.57, "a": 12.524, "b": 5.799, "c": 7.224}, "minus_measured": {"volume": 0.76, "a": 0.2, "b": 0.093, "c": 0.156}, "volume_above_measured_percent": 5.6, "vCPU_hours": 0.39, "longest_run": "RPBE single point (36 atoms, 24 k-points, spin-polarised): 30 s on 4 vCPUs (AMD EPYC)"}], "GGAs with dispersion forces": [{"method": "PBE+D3", "program": "dft", "values": {"volume": 13.82, "a": 12.32, "b": 5.707, "c": 7.074}, "minus_measured": {"volume": 0.01, "a": -0.004, "b": 0.001, "c": 0.006}, "volume_above_measured_percent": 0.1, "vCPU_hours": 0.33, "longest_run": "PBE+D3 single point (36 atoms, 24 k-points, spin-polarised): 33 s on 4 vCPUs (AMD EPYC)"}, {"method": "revPBE+D3", "program": "dft", "values": {"volume": 13.84, "a": 12.327, "b": 5.712, "c": 7.075}, "minus_measured": {"volume": 0.03, "a": 0.003, "b": 0.006, "c": 0.007}, "volume_above_measured_percent": 0.2, "vCPU_hours": 0.4, "longest_run": "revPBE+D3 single point (36 atoms, 24 k-points, spin-polarised): 31 s on 4 vCPUs (AMD EPYC)"}], "meta-GGAs": [{"method": "r²SCAN", "program": "dft", "values": {"volume": 13.83, "a": 12.328, "b": 5.71, "c": 7.073}, "minus_measured": {"volume": 0.02, "a": 0.004, "b": 0.004, "c": 0.005}, "volume_above_measured_percent": 0.2, "vCPU_hours": 0.61, "longest_run": "r²SCAN single point (36 atoms, 24 k-points, spin-polarised): 22 s on 16 vCPUs (Intel Xeon)"}, {"method": "r²SCAN+D3", "program": "dft", "values": {"volume": 13.69, "a": 12.288, "b": 5.692, "c": 7.043}, "minus_measured": {"volume": -0.12, "a": -0.036, "b": -0.014, "c": -0.025}, "volume_above_measured_percent": -0.9, "vCPU_hours": 0.74, "longest_run": "r²SCAN+D3 single point with band energies (36 atoms, 24 k-points, bands at 58 k-points): 41 s on 16 vCPUs (AMD EPYC)"}, {"method": "r²SCAN+D4", "program": "dft", "values": {"volume": 13.73, "a": 12.299, "b": 5.697, "c": 7.053}, "minus_measured": {"volume": -0.08, "a": -0.025, "b": -0.009, "c": -0.015}, "volume_above_measured_percent": -0.6, "vCPU_hours": 0.65, "longest_run": "r²SCAN+D4 single point (36 atoms, 24 k-points, spin-polarised): 34 s on 16 vCPUs (AMD EPYC)"}, {"method": "r²SCAN+rVV10", "program": "dft", "values": {"volume": 13.68, "a": 12.29, "b": 5.693, "c": 7.041}, "minus_measured": {"volume": -0.13, "a": -0.034, "b": -0.013, "c": -0.027}, "volume_above_measured_percent": -0.9, "vCPU_hours": 0.52, "longest_run": "r²SCAN+rVV10 single point (36 atoms, 24 k-points, spin-polarised): 18 s on 16 vCPUs (Intel Xeon)"}], "hybrid functionals": [{"method": "B3LYP", "program": "dft", "values": {"volume": 14.24, "a": 12.436, "b": 5.755, "c": 7.164}, "minus_measured": {"volume": 0.43, "a": 0.112, "b": 0.049, "c": 0.096}, "volume_above_measured_percent": 3.2, "vCPU_hours": 1.2, "longest_run": "B3LYP relaxation (36 atoms, 8 k-points, 6 steps): 68 s on 16 vCPUs (AMD EPYC)"}, {"method": "HSE06", "program": "dft", "values": {"volume": 13.78, "a": 12.308, "b": 5.697, "c": 7.078}, "minus_measured": {"volume": -0.03, "a": -0.016, "b": -0.009, "c": 0.01}, "volume_above_measured_percent": -0.2, "vCPU_hours": 1.0, "longest_run": "HSE06 relaxation (36 atoms, 8 k-points, 5 steps): 48 s on 16 vCPUs (AMD EPYC)"}, {"method": "HSE06+D3", "program": "dft", "values": {"volume": 13.38, "a": 12.194, "b": 5.646, "c": 6.994}, "minus_measured": {"volume": -0.43, "a": -0.13, "b": -0.06, "c": -0.074}, "volume_above_measured_percent": -3.1, "vCPU_hours": 1.1, "longest_run": "HSE06+D3 relaxation (36 atoms, 8 k-points, 5 steps): 85 s on 16 vCPUs (Intel Xeon)"}, {"method": "HSEsol", "program": "dft", "values": {"volume": 13.4, "a": 12.201, "b": 5.647, "c": 7.004}, "minus_measured": {"volume": -0.41, "a": -0.123, "b": -0.059, "c": -0.064}, "volume_above_measured_percent": -2.9, "vCPU_hours": 2.5, "longest_run": "HSEsol relaxation (36 atoms, 8 k-points, 6 steps): 4.7 min on 16 vCPUs (AMD EPYC)"}, {"method": "PBE0", "program": "dft", "values": {"volume": 13.78, "a": 12.306, "b": 5.696, "c": 7.076}, "minus_measured": {"volume": -0.03, "a": -0.018, "b": -0.01, "c": 0.008}, "volume_above_measured_percent": -0.2, "vCPU_hours": 1.1, "longest_run": "PBE0 relaxation (36 atoms, 8 k-points, 4 steps): 45 s on 16 vCPUs (AMD EPYC)"}, {"method": "r²SCAN0", "program": "dft", "values": {"volume": 13.65, "a": 12.276, "b": 5.683, "c": 7.044}, "minus_measured": {"volume": -0.16, "a": -0.048, "b": -0.023, "c": -0.024}, "volume_above_measured_percent": -1.1, "vCPU_hours": 1.1, "longest_run": "r²SCAN0 relaxation (36 atoms, 8 k-points, 5 steps): 54 s on 16 vCPUs (AMD EPYC)"}, {"method": "r²SCANh", "program": "dft", "values": {"volume": 13.75, "a": 12.306, "b": 5.698, "c": 7.061}, "minus_measured": {"volume": -0.06, "a": -0.018, "b": -0.008, "c": -0.007}, "volume_above_measured_percent": -0.4, "vCPU_hours": 1.1, "longest_run": "r²SCANh relaxation (36 atoms, 8 k-points, 5 steps): 45 s on 16 vCPUs (AMD EPYC)"}]}}